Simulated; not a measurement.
{"formula": "AlP", "space_group": "F-43m", "property": "formation and cohesive energy", "units": {"formation energy": "eV per atom", "cohesive energy": "eV per atom"}, "notes": ["A measured enthalpy of formation is usually for about 298 K, and from the elements in their standard states. It includes zero-point motion and the heat that the compound and its elements take up from 0 K, which a calculated formation energy leaves out.", "A measured cohesive energy includes spin–orbit coupling, which usually lowers it, and which matters only with heavier elements. Zero-point motion, which a calculated one leaves out, lowers it too, unless that has been taken out.", "The starting structure is a measured one from the Crystallography Open Database, with 2 atoms in the primitive cell.", "A method without structure_from relaxed the crystal itself. Its time sums all of its runs on this crystal, with any search of magnetic orders. A method with structure_from starts from that ground state, whose runs its time leaves out, and so does one with relaxed_again_from, which then relaxes the crystal by its own method. Runs on elements and free atoms, which many crystals share, are mostly left out too. Machines differ, so like runs' times can differ severalfold. K-points are counted before symmetry."], "measured": [{"quantity": "enthalpy of formation", "value": -0.85, "conditions": "at 298 K, taken here to be of the form with space group F-43m", "source": "quoted by Stevanović et al., Physical Review B, 2012", "remark": "Measured enthalpies take phosphorus as white or red, and white lies well above the black form that is calculated."}, {"quantity": "cohesive energy", "value": 4.31, "conditions": "with the zero-point energy taken out", "source": "quoted by Goldzak et al., arXiv:2208.04865, 2022"}], "calculated": {"learned potentials": [{"method": "MACE-MPA-0 (a learned potential that was trained on PBE), at its own relaxed structure and not DFT's", "program": "UPET 0.3.1; MACE 0.3.16; ASE 3.30", "values": {"formation energy": -0.634}, "minus_measured": {"formation energy": 0.216}, "vCPU_hours": 0.14, "longest_run": "The learned potentials MACE-MPA-0, PET-MAD, PET-OMat and PET-OMATPES, relaxation in each (8 atoms): 25 s on 4 vCPUs (AMD EPYC)", "time_is_shared_with": ["PET-MAD", "PET-OMATPES", "PET-OMat"]}, {"method": "PET-MAD (a learned potential that was trained on r²SCAN), at its own relaxed structure and not DFT's", "program": "UPET 0.3.1; MACE 0.3.16; ASE 3.30", "values": {"formation energy": -0.736}, "minus_measured": {"formation energy": 0.114}, "vCPU_hours": 0.14, "longest_run": "The learned potentials MACE-MPA-0, PET-MAD, PET-OMat and PET-OMATPES, relaxation in each (8 atoms): 25 s on 4 vCPUs (AMD EPYC)", "time_is_shared_with": ["PET-OMATPES", "PET-OMat", "MACE-MPA-0"]}, {"method": "PET-OMat (a learned potential that was trained on PBE), at its own relaxed structure and not DFT's", "program": "UPET 0.3.1; MACE 0.3.16; ASE 3.30", "values": {"formation energy": -0.628}, "minus_measured": {"formation energy": 0.222}, "vCPU_hours": 0.14, "longest_run": "The learned potentials MACE-MPA-0, PET-MAD, PET-OMat and PET-OMATPES, relaxation in each (8 atoms): 25 s on 4 vCPUs (AMD EPYC)", "time_is_shared_with": ["PET-MAD", "PET-OMATPES", "MACE-MPA-0"]}, {"method": "PET-OMATPES (a learned potential that was trained on r²SCAN), at its own relaxed structure and not DFT's", "program": "UPET 0.3.1; MACE 0.3.16; ASE 3.30", "values": {"formation energy": -0.745}, "minus_measured": {"formation energy": 0.105}, "vCPU_hours": 0.14, "longest_run": "The learned potentials MACE-MPA-0, PET-MAD, PET-OMat and PET-OMATPES, relaxation in each (8 atoms): 25 s on 4 vCPUs (AMD EPYC)", "time_is_shared_with": ["PET-MAD", "PET-OMat", "MACE-MPA-0"]}], "the local density approximation": [{"method": "LDA", "program": "our DFT code", "notes": ["Its PAW files were made for PBE, and in tests two programs' LDA formation energies typically differed by 0.01 eV per atom, and by 0.02 in oxides."], "values": {"formation energy": -0.604}, "minus_measured": {"formation energy": 0.246}, "vCPU_hours": 0.024, "longest_run": "Our DFT code, LDA relaxation (2 atoms, 6×6×6 k-mesh, 4 steps): 3 s on 4 vCPUs (Intel Xeon)"}], "GGAs": [{"method": "AM05", "program": "VASP 6.6.1", "values": {"formation energy": -0.533}, "minus_measured": {"formation energy": 0.317}}, {"method": "BLYP", "program": "our DFT code", "values": {"formation energy": -0.867}, "minus_measured": {"formation energy": -0.017}, "vCPU_hours": 0.026, "longest_run": "Our DFT code, BLYP relaxation (2 atoms, 6×6×6 k-mesh, 5 steps): 2 s on 4 vCPUs (Intel Xeon)"}, {"method": "PBE", "program": "VASP 6.6.1", "values": {"formation energy": -0.635}, "minus_measured": {"formation energy": 0.215}}, {"method": "PBE", "program": "our DFT code", "values": {"formation energy": -0.634}, "minus_measured": {"formation energy": 0.216}, "vCPU_hours": 0.022, "longest_run": "Our DFT code, PBE single point (2 atoms, 6×6×6 k-mesh, spin-polarised): 1 s on 4 vCPUs (Intel Xeon)"}, {"method": "PBEsol", "program": "our DFT code", "values": {"formation energy": -0.576}, "minus_measured": {"formation energy": 0.274}, "vCPU_hours": 0.024, "longest_run": "Our DFT code, PBEsol relaxation (2 atoms, 6×6×6 k-mesh, 4 steps): 3 s on 4 vCPUs (Intel Xeon)"}, {"method": "PBEsol", "program": "VASP 6.6.1", "values": {"formation energy": -0.575}, "minus_measured": {"formation energy": 0.275}}, {"method": "revPBE", "program": "our DFT code", "values": {"formation energy": -0.629}, "minus_measured": {"formation energy": 0.221}, "vCPU_hours": 0.024, "longest_run": "Our DFT code, revPBE relaxation (2 atoms, 6×6×6 k-mesh, 5 steps): 2 s on 4 vCPUs (Intel Xeon)"}, {"method": "RPBE", "program": "our DFT code", "values": {"formation energy": -0.629}, "minus_measured": {"formation energy": 0.221}, "vCPU_hours": 0.029, "longest_run": "Our DFT code, RPBE relaxation (2 atoms, 6×6×6 k-mesh, 5 steps): 5 s on 4 vCPUs (Intel Xeon)"}], "GGAs with dispersion forces": [{"method": "BEEF-vdW", "program": "VASP 6.6.1", "values": {"formation energy": -0.668}, "minus_measured": {"formation energy": 0.182}}, {"method": "optB86b-vdW", "program": "VASP 6.6.1", "values": {"formation energy": -0.661}, "minus_measured": {"formation energy": 0.189}}, {"method": "optB88-vdW", "program": "VASP 6.6.1", "values": {"formation energy": -0.759}, "minus_measured": {"formation energy": 0.091}}, {"method": "PBE+D3", "program": "our DFT code", "values": {"formation energy": -0.584}, "minus_measured": {"formation energy": 0.266}, "vCPU_hours": 0.023, "longest_run": "Our DFT code, PBE+D3 single point (2 atoms, 6×6×6 k-mesh, spin-polarised): 1 s on 4 vCPUs (Intel Xeon)"}, {"method": "rev-vdW-DF2", "program": "VASP 6.6.1", "values": {"formation energy": -0.668}, "minus_measured": {"formation energy": 0.182}}, {"method": "revPBE+D3", "program": "our DFT code", "values": {"formation energy": -0.527}, "minus_measured": {"formation energy": 0.323}, "vCPU_hours": 0.024, "longest_run": "Our DFT code, revPBE+D3 single point with band energies (2 atoms, 6×6×6 k-mesh, bands at 27 k-points): 2 s on 4 vCPUs (Intel Xeon)"}, {"method": "rVV10", "program": "VASP 6.6.1", "values": {"formation energy": -0.683}, "minus_measured": {"formation energy": 0.167}}, {"method": "vdW-DF-cx", "program": "VASP 6.6.1", "values": {"formation energy": -0.618}, "minus_measured": {"formation energy": 0.232}}, {"method": "vdW-DF2", "program": "VASP 6.6.1", "values": {"formation energy": -0.884}, "minus_measured": {"formation energy": -0.034}}, {"method": "vdW-DF3-opt2", "program": "VASP 6.6.1", "values": {"formation energy": -0.661}, "minus_measured": {"formation energy": 0.189}}, {"method": "BEEF-vdW, with its ensemble's spread", "program": "VASP 6.6.1", "relaxed_again_from": "r²SCAN", "uncertainty_of_the_calculation": {"formation energy": 0.2}, "values": {"formation energy": -0.668}, "minus_measured": {"formation energy": 0.182}}], "meta-GGAs": [{"method": "LAK", "program": "VASP 6.6.1", "values": {"formation energy": -0.773}, "minus_measured": {"formation energy": 0.077}}, {"method": "MS2", "program": "VASP 6.6.1", "values": {"formation energy": -0.765}, "minus_measured": {"formation energy": 0.085}}, {"method": "OFR2", "program": "VASP 6.6.1", "notes": ["In our tests this functional took one or more elements, which it isn't run on, to energies that seem too low by over 0.1 eV per atom. A compound could do the same."], "values": {"formation energy": -0.665}, "minus_measured": {"formation energy": 0.185}}, {"method": "revTPSS", "program": "VASP 6.6.1", "notes": ["In our tests this functional took one or more elements, which it isn't run on, to energies that seem too low by over 0.1 eV per atom. A compound could do the same."], "values": {"formation energy": -0.589}, "minus_measured": {"formation energy": 0.261}}, {"method": "r²SCAN", "program": "our DFT code", "values": {"formation energy": -0.746, "cohesive energy": 4.23}, "minus_measured": {"formation energy": 0.104, "cohesive energy": -0.08}, "vCPU_hours": 0.036, "longest_run": "Our DFT code, r²SCAN single point (2 atoms, 6×6×6 k-mesh, spin-polarised): 5 s on 4 vCPUs (Intel Xeon)"}, {"method": "r²SCAN", "program": "VASP 6.6.1", "values": {"formation energy": -0.745, "cohesive energy": 4.24}, "minus_measured": {"formation energy": 0.105, "cohesive energy": -0.07}}, {"method": "r²SCAN", "program": "ABINIT 10.8.3", "values": {"formation energy": -0.758}, "minus_measured": {"formation energy": 0.092}}, {"method": "r²SCAN+D3", "program": "our DFT code", "values": {"formation energy": -0.726}, "minus_measured": {"formation energy": 0.124}, "vCPU_hours": 0.031, "longest_run": "Our DFT code, r²SCAN+D3 relaxation (2 atoms, 6×6×6 k-mesh, 4 steps): 5 s on 4 vCPUs (Intel Xeon)"}, {"method": "r²SCAN+D4", "program": "our DFT code", "values": {"formation energy": -0.733}, "minus_measured": {"formation energy": 0.117}, "vCPU_hours": 0.032, "longest_run": "Our DFT code, r²SCAN+D4 relaxation (2 atoms, 6×6×6 k-mesh, 4 steps): 6 s on 4 vCPUs (Intel Xeon)"}, {"method": "r²SCAN+rVV10", "program": "our DFT code", "values": {"formation energy": -0.729, "cohesive energy": 4.37}, "minus_measured": {"formation energy": 0.121, "cohesive energy": 0.06}, "vCPU_hours": 0.032, "longest_run": "Our DFT code, r²SCAN+rVV10 single point with band energies (2 atoms, 6×6×6 k-mesh, bands at 68 k-points): 4 s on 4 vCPUs (Intel Xeon)"}, {"method": "r²SCAN-L", "program": "VASP 6.6.1", "notes": ["In our tests this functional took one or more elements, which it isn't run on, to energies that seem too low by over 0.1 eV per atom. A compound could do the same."], "values": {"formation energy": -0.738}, "minus_measured": {"formation energy": 0.112}}, {"method": "SCAN", "program": "VASP 6.6.1", "values": {"formation energy": -0.752}, "minus_measured": {"formation energy": 0.098}}], "hybrid functionals": [{"method": "B3LYP", "program": "our DFT code", "values": {"formation energy": -0.959}, "minus_measured": {"formation energy": -0.109}, "vCPU_hours": 0.13, "longest_run": "Our DFT code, B3LYP relaxation (2 atoms, 5×5×5 k-mesh, 4 steps): 18 s on 16 vCPUs (Intel Xeon)"}, {"method": "HSE06", "program": "our DFT code", "values": {"formation energy": -0.739}, "minus_measured": {"formation energy": 0.111}, "vCPU_hours": 0.12, "longest_run": "Our DFT code, HSE06 relaxation (2 atoms, 5×5×5 k-mesh, 2 steps): 12 s on 16 vCPUs (Intel Xeon)"}, {"method": "HSE06", "program": "VASP 6.6.1", "values": {"formation energy": -0.74}, "minus_measured": {"formation energy": 0.11}}, {"method": "HSE06+D3", "program": "our DFT code", "values": {"formation energy": -0.683}, "minus_measured": {"formation energy": 0.167}, "vCPU_hours": 0.08, "longest_run": "Our DFT code, HSE06+D3 relaxation (2 atoms, 5×5×5 k-mesh, 4 steps): 5 s on 16 vCPUs (Intel Xeon)"}, {"method": "HSEsol", "program": "our DFT code", "values": {"formation energy": -0.709}, "minus_measured": {"formation energy": 0.141}, "vCPU_hours": 0.079, "longest_run": "Our DFT code, HSEsol relaxation (2 atoms, 5×5×5 k-mesh, 4 steps): 6 s on 16 vCPUs (Intel Xeon)"}, {"method": "PBE0", "program": "our DFT code", "values": {"formation energy": -0.754}, "minus_measured": {"formation energy": 0.096}, "vCPU_hours": 0.11, "longest_run": "Our DFT code, PBE0 relaxation (2 atoms, 5×5×5 k-mesh, 3 steps): 14 s on 16 vCPUs (Intel Xeon)"}, {"method": "r²SCAN0", "program": "our DFT code", "values": {"formation energy": -0.804}, "minus_measured": {"formation energy": 0.046}, "vCPU_hours": 0.21, "longest_run": "Our DFT code, r²SCAN0 relaxation (2 atoms, 5×5×5 k-mesh, 4 steps): 20 s on 16 vCPUs (Intel Xeon)"}, {"method": "r²SCANh", "program": "our DFT code", "values": {"formation energy": -0.77}, "minus_measured": {"formation energy": 0.08}, "vCPU_hours": 0.074, "longest_run": "Our DFT code, r²SCAN single point (2 atoms, 6×6×6 k-mesh, spin-polarised): 5 s on 4 vCPUs (Intel Xeon)"}], "the RPA": [{"method": "RPA", "program": "VASP 6.6.1", "structure_from": "r²SCAN", "uncertainty_of_the_calculation": {"formation energy": 0.03, "cohesive energy": 0.05}, "notes": ["The RPA's orbitals, r²SCAN's and not PBEsol's, were chosen here partly because they matched measured energies and volumes slightly better, in tests that may have included this crystal."], "values": {"formation energy": -0.82, "cohesive energy": 4.1}, "minus_measured": {"formation energy": 0.03, "cohesive energy": -0.21}}], "quantum Monte Carlo and coupled clusters": [{"method": "AFQMC", "program": "Our DFT code; VASP 6.6.1", "structure_from": "r²SCAN", "uncertainty_of_the_calculation": {"cohesive energy": 0.06}, "notes": ["Our DFT code calculated the energy by auxiliary-field quantum Monte Carlo (AFQMC) for the structure that r²SCAN relaxed, in a supercell of 8 atoms at one k-point, with a basis made from PBEsol's orbitals. VASP carried it to the infinite crystal by the random-phase approximation (RPA) on Hartree–Fock orbitals."], "values": {"cohesive energy": 4.32}, "minus_measured": {"cohesive energy": 0.01}}, {"method": "diffusion Monte Carlo", "program": "QMCPACK 4.4.0; Quantum ESPRESSO 7.5", "structure_from": "r²SCAN", "uncertainty_of_the_calculation": {"cohesive energy": 0.07}, "values": {"cohesive energy": 4.19}, "minus_measured": {"cohesive energy": -0.12}, "notes_on_the_results": {"notes": ["The walks' statistics alone give an error of 0.013. In our tests this set-up bound four binary compounds of Mg or Al too weakly, by 0.05 to 0.12 eV per atom, so the cohesive energy of AlP may be too low by about that much."]}}]}, "notes_on_the_results": {"notes_on_several_methods": [{"methods": ["OFR2", "r²SCAN in our DFT code", "r²SCAN-L", "SCAN", "HSE06 in our DFT code"], "note": "Its formation energy is from fcc Al (space group Fm-3m) and black P (space group Cmce; measured enthalpies usually start from red P or else from white P, which lies higher)."}]}}